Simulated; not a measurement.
{"formula": "ZrB2", "space_group": "P6/mmm", "property": "formation and cohesive energy", "units": {"formation energy": "eV per atom", "cohesive energy": "eV per atom"}, "notes": ["A measured enthalpy of formation is usually for about 298 K, and from the elements in their standard states. It includes zero-point motion and the heat that the compound and its elements take up from 0 K, which a calculated formation energy leaves out.", "The measured volume is a single paper's, mostly at room temperature, and other papers' can differ from it by 1 or 2%.", "The starting structure is a measured one from the Crystallography Open Database, with 3 atoms in the primitive cell.", "A method without structure_from relaxed the crystal itself. Its time sums all of its runs on this crystal, with any search of magnetic orders. A method with structure_from starts from that ground state, whose runs its time leaves out, and so does one with relaxed_again_from, which then relaxes the crystal by its own method. Runs on elements and free atoms, which many crystals share, are mostly left out too. Machines differ, so like runs' times can differ severalfold. K-points are counted before symmetry."], "measured": [{"quantity": "enthalpy of formation", "value": -1.116, "conditions": "at 298 K, by oxygen bomb calorimetry, taken here to be of the form with space group P6/mmm", "source": "quoted by Colinet and Tedenac, Crystals, 2015"}, {"quantity": "cohesive energy", "value": 7.09, "conditions": "as an enthalpy, which we made from the first enthalpy of formation above and the elements' measured enthalpies of atomisation at 298 K", "source": "for the elements, McBride et al., NASA Glenn Coefficients for Calculating Thermodynamic Properties of Individual Species, 2002; Cox et al., CODATA Key Values for Thermodynamics, 1989", "remark": "Vibrations, and the free atoms' spin–orbit coupling, usually put such a value below the cohesive energy that is calculated without them, most of all with light or with heavy elements."}], "calculated": {"learned potentials": [{"method": "MACE-MPA-0 (a learned potential that was trained on PBE), at its own relaxed structure and not DFT's", "program": "UPET 0.3.1; MACE 0.3.16; ASE 3.30", "values": {"formation energy": -0.999}, "minus_measured": {"formation energy": 0.117}, "vCPU_hours": 0.19, "longest_run": "The learned potentials MACE-MPA-0, PET-MAD, PET-OMat and PET-OMATPES, relaxation in each (10 atoms): 30 s on 4 vCPUs (AMD EPYC)", "time_is_shared_with": ["PET-MAD", "PET-OMATPES", "PET-OMat"]}, {"method": "PET-MAD (a learned potential that was trained on r²SCAN), at its own relaxed structure and not DFT's", "program": "UPET 0.3.1; MACE 0.3.16; ASE 3.30", "values": {"formation energy": -1.073}, "minus_measured": {"formation energy": 0.043}, "vCPU_hours": 0.19, "longest_run": "The learned potentials MACE-MPA-0, PET-MAD, PET-OMat and PET-OMATPES, relaxation in each (10 atoms): 30 s on 4 vCPUs (AMD EPYC)", "time_is_shared_with": ["PET-OMATPES", "PET-OMat", "MACE-MPA-0"]}, {"method": "PET-OMat (a learned potential that was trained on PBE), at its own relaxed structure and not DFT's", "program": "UPET 0.3.1; MACE 0.3.16; ASE 3.30", "values": {"formation energy": -0.994}, "minus_measured": {"formation energy": 0.122}, "vCPU_hours": 0.19, "longest_run": "The learned potentials MACE-MPA-0, PET-MAD, PET-OMat and PET-OMATPES, relaxation in each (10 atoms): 30 s on 4 vCPUs (AMD EPYC)", "time_is_shared_with": ["PET-MAD", "PET-OMATPES", "MACE-MPA-0"]}, {"method": "PET-OMATPES (a learned potential that was trained on r²SCAN), at its own relaxed structure and not DFT's", "program": "UPET 0.3.1; MACE 0.3.16; ASE 3.30", "values": {"formation energy": -1.073}, "minus_measured": {"formation energy": 0.043}, "vCPU_hours": 0.19, "longest_run": "The learned potentials MACE-MPA-0, PET-MAD, PET-OMat and PET-OMATPES, relaxation in each (10 atoms): 30 s on 4 vCPUs (AMD EPYC)", "time_is_shared_with": ["PET-MAD", "PET-OMat", "MACE-MPA-0"]}], "the local density approximation": [{"method": "LDA", "program": "our DFT code", "notes": ["Its PAW files were made for PBE, and in tests two programs' LDA formation energies typically differed by 0.01 eV per atom, and by 0.02 in oxides."], "values": {"formation energy": -1.083}, "minus_measured": {"formation energy": 0.033}, "volume_above_measured_percent": -2.9, "vCPU_hours": 0.029, "longest_run": "Our DFT code, LDA relaxation (3 atoms, 8,379 k-points, 6 steps): 12 s on 4 vCPUs (AMD EPYC)"}], "GGAs": [{"method": "BLYP", "program": "our DFT code", "values": {"formation energy": -0.896}, "minus_measured": {"formation energy": 0.22}, "volume_above_measured_percent": 3.9, "vCPU_hours": 0.029, "longest_run": "Our DFT code, BLYP relaxation (3 atoms, 7,938 k-points, 5 steps): 14 s on 4 vCPUs (AMD EPYC)"}, {"method": "PBE", "program": "VASP 6.6.1", "values": {"formation energy": -1.019}, "minus_measured": {"formation energy": 0.097}, "volume_above_measured_percent": 1.0}, {"method": "PBE", "program": "our DFT code", "values": {"formation energy": -1.019}, "minus_measured": {"formation energy": 0.097}, "volume_above_measured_percent": 1.0, "vCPU_hours": 0.033, "longest_run": "Our DFT code, PBE relaxation (3 atoms, 8,379 k-points, 5 steps): 18 s on 4 vCPUs (AMD EPYC)"}, {"method": "PBEsol", "program": "our DFT code", "values": {"formation energy": -1.083}, "minus_measured": {"formation energy": 0.033}, "volume_above_measured_percent": -1.0, "vCPU_hours": 0.026, "longest_run": "Our DFT code, PBEsol relaxation (3 atoms, 8,379 k-points, 6 steps): 11 s on 4 vCPUs (AMD EPYC)"}, {"method": "PBEsol", "program": "VASP 6.6.1", "values": {"formation energy": -1.082}, "minus_measured": {"formation energy": 0.034}, "volume_above_measured_percent": -1.0}, {"method": "revPBE", "program": "our DFT code", "values": {"formation energy": -1.004}, "minus_measured": {"formation energy": 0.112}, "volume_above_measured_percent": 2.2, "vCPU_hours": 0.023, "longest_run": "Our DFT code, revPBE relaxation (3 atoms, 8,379 k-points, 5 steps): 10 s on 4 vCPUs (AMD EPYC)"}, {"method": "RPBE", "program": "our DFT code", "values": {"formation energy": -0.997}, "minus_measured": {"formation energy": 0.119}, "volume_above_measured_percent": 2.5, "vCPU_hours": 0.024, "longest_run": "Our DFT code, RPBE relaxation (3 atoms, 8,379 k-points, 5 steps): 11 s on 4 vCPUs (AMD EPYC)"}], "GGAs with dispersion forces": [{"method": "BEEF-vdW", "program": "VASP 6.6.1", "values": {"formation energy": -1.021}, "minus_measured": {"formation energy": 0.095}, "volume_above_measured_percent": 1.0}, {"method": "optB86b-vdW", "program": "VASP 6.6.1", "values": {"formation energy": -1.059}, "minus_measured": {"formation energy": 0.057}, "volume_above_measured_percent": 0.6}, {"method": "optB88-vdW", "program": "VASP 6.6.1", "values": {"formation energy": -1.012}, "minus_measured": {"formation energy": 0.104}, "volume_above_measured_percent": 1.4}, {"method": "PBE+D3", "program": "our DFT code", "values": {"formation energy": -1.095}, "minus_measured": {"formation energy": 0.021}, "volume_above_measured_percent": -1.6, "vCPU_hours": 0.028, "longest_run": "Our DFT code, PBE+D3 relaxation (3 atoms, 8,379 k-points, 6 steps): 12 s on 4 vCPUs (AMD EPYC)"}, {"method": "rev-vdW-DF2", "program": "VASP 6.6.1", "values": {"formation energy": -1.05}, "minus_measured": {"formation energy": 0.066}, "volume_above_measured_percent": 0.4}, {"method": "revPBE+D3", "program": "our DFT code", "values": {"formation energy": -1.149}, "minus_measured": {"formation energy": -0.033}, "volume_above_measured_percent": -2.8, "vCPU_hours": 0.038, "longest_run": "Our DFT code, revPBE+D3 relaxation (3 atoms, 8,379 k-points, 6 steps): 17 s on 4 vCPUs (AMD EPYC)"}, {"method": "rVV10", "program": "VASP 6.6.1", "values": {"formation energy": -0.939}, "minus_measured": {"formation energy": 0.177}, "volume_above_measured_percent": 2.1}, {"method": "vdW-DF-cx", "program": "VASP 6.6.1", "values": {"formation energy": -1.09}, "minus_measured": {"formation energy": 0.026}, "volume_above_measured_percent": 0.1}, {"method": "vdW-DF2", "program": "VASP 6.6.1", "values": {"formation energy": -0.832}, "minus_measured": {"formation energy": 0.284}, "volume_above_measured_percent": 4.9}, {"method": "vdW-DF3-opt2", "program": "VASP 6.6.1", "values": {"formation energy": -1.055}, "minus_measured": {"formation energy": 0.061}, "volume_above_measured_percent": 0.1}, {"method": "BEEF-vdW, with its ensemble's spread", "program": "VASP 6.6.1", "relaxed_again_from": "r²SCAN", "uncertainty_of_the_calculation": {"formation energy": 0.1}, "values": {"formation energy": -1.021}, "minus_measured": {"formation energy": 0.095}}], "meta-GGAs": [{"method": "LAK", "program": "VASP 6.6.1", "values": {"formation energy": -1.029}, "minus_measured": {"formation energy": 0.087}, "volume_above_measured_percent": 2.8}, {"method": "MS2", "program": "VASP 6.6.1", "values": {"formation energy": -1.03}, "minus_measured": {"formation energy": 0.086}, "volume_above_measured_percent": -0.1}, {"method": "revTPSS", "program": "VASP 6.6.1", "notes": ["In our tests this functional took one or more elements, which it isn't run on, to energies that seem too low by over 0.1 eV per atom. A compound could do the same."], "values": {"formation energy": -1.109}, "minus_measured": {"formation energy": 0.007}, "volume_above_measured_percent": -0.4}, {"method": "r²SCAN", "program": "our DFT code", "values": {"formation energy": -1.063, "cohesive energy": 7.09}, "minus_measured": {"formation energy": 0.053, "cohesive energy": 0.0}, "volume_above_measured_percent": 1.0, "vCPU_hours": 0.037, "longest_run": "Our DFT code, r²SCAN relaxation (3 atoms, 8,379 k-points, 6 steps): 17 s on 4 vCPUs (Intel Xeon)", "notes_on_the_results": {"notes": ["Its formation energy is from ω-Zr (space group P6/mmm, lower in r²SCAN than its usual form) and α-rhombohedral B (space group R-3m)."]}}, {"method": "r²SCAN", "program": "VASP 6.6.1", "values": {"formation energy": -1.068, "cohesive energy": 7.07}, "minus_measured": {"formation energy": 0.048, "cohesive energy": -0.02}, "volume_above_measured_percent": 1.1, "notes_on_the_results": {"notes": ["Its formation energy is from ω-Zr (space group P6/mmm, lower in r²SCAN than its usual form) and α-rhombohedral B (space group R-3m)."]}}, {"method": "r²SCAN", "program": "ABINIT 10.8.3", "values": {"formation energy": -1.069}, "minus_measured": {"formation energy": 0.047}, "volume_above_measured_percent": 0.9, "notes_on_the_results": {"notes": ["Its formation energy is from ω-Zr (space group P6/mmm, lower in r²SCAN than its usual form) and α-rhombohedral B (space group R-3m)."]}}, {"method": "r²SCAN+D3", "program": "our DFT code", "values": {"formation energy": -1.097}, "minus_measured": {"formation energy": 0.019}, "volume_above_measured_percent": -0.2, "vCPU_hours": 0.042, "longest_run": "Our DFT code, r²SCAN+D3 relaxation (3 atoms, 8,379 k-points, 6 steps): 16 s on 4 vCPUs (AMD EPYC)"}, {"method": "r²SCAN+D4", "program": "our DFT code", "values": {"formation energy": -1.097}, "minus_measured": {"formation energy": 0.019}, "volume_above_measured_percent": 0.2, "vCPU_hours": 0.038, "longest_run": "Our DFT code, r²SCAN+D4 relaxation (3 atoms, 8,379 k-points, 6 steps): 17 s on 4 vCPUs (AMD EPYC)"}, {"method": "r²SCAN+rVV10", "program": "our DFT code", "values": {"formation energy": -1.085, "cohesive energy": 7.28}, "minus_measured": {"formation energy": 0.031, "cohesive energy": 0.19}, "volume_above_measured_percent": 0.6, "vCPU_hours": 0.051, "longest_run": "Our DFT code, r²SCAN+rVV10 relaxation (3 atoms, 1,584 k-points, 5 steps): 6 s on 4 vCPUs (AMD EPYC)", "notes_on_the_results": {"notes": ["Its formation energy is from ω-Zr (space group P6/mmm, lower in r²SCAN+rVV10 than its usual form) and α-rhombohedral B (space group R-3m)."]}}, {"method": "r²SCAN-L", "program": "VASP 6.6.1", "notes": ["In our tests this functional took one or more elements, which it isn't run on, to energies that seem too low by over 0.1 eV per atom. A compound could do the same."], "values": {"formation energy": -1.007}, "minus_measured": {"formation energy": 0.109}, "volume_above_measured_percent": 1.0}, {"method": "SCAN", "program": "VASP 6.6.1", "values": {"formation energy": -1.044}, "minus_measured": {"formation energy": 0.072}, "volume_above_measured_percent": 0.7}], "hybrid functionals": [{"method": "B3LYP", "program": "our DFT code", "values": {"formation energy": -0.986}, "minus_measured": {"formation energy": 0.13}, "volume_above_measured_percent": 2.1, "vCPU_hours": 0.47, "longest_run": "Our DFT code, B3LYP relaxation (3 atoms, 900 k-points, 4 steps): 92 s on 16 vCPUs (Intel Xeon)"}, {"method": "HSE06", "program": "our DFT code", "values": {"formation energy": -1.115}, "minus_measured": {"formation energy": 0.001}, "volume_above_measured_percent": -0.3, "vCPU_hours": 0.27, "longest_run": "Our DFT code, HSE06 relaxation (3 atoms, 900 k-points, 5 steps): 51 s on 16 vCPUs (AMD EPYC)"}, {"method": "HSE06", "program": "VASP 6.6.1", "values": {"formation energy": -1.114}, "minus_measured": {"formation energy": 0.002}, "volume_above_measured_percent": -0.3}, {"method": "HSE06+D3", "program": "our DFT code", "values": {"formation energy": -1.211}, "minus_measured": {"formation energy": -0.095}, "volume_above_measured_percent": -3.4, "vCPU_hours": 0.33, "longest_run": "Our DFT code, HSE06+D3 relaxation (3 atoms, 900 k-points, 6 steps): 61 s on 16 vCPUs (AMD EPYC)"}, {"method": "HSEsol", "program": "our DFT code", "values": {"formation energy": -1.151}, "minus_measured": {"formation energy": -0.035}, "volume_above_measured_percent": -1.6, "vCPU_hours": 0.62, "longest_run": "Our DFT code, HSEsol relaxation (3 atoms, 900 k-points, 6 steps): 2.1 min on 16 vCPUs (Intel Xeon)"}, {"method": "PBE0", "program": "our DFT code", "values": {"formation energy": -1.117}, "minus_measured": {"formation energy": -0.001}, "volume_above_measured_percent": -0.3, "vCPU_hours": 0.7, "longest_run": "Our DFT code, PBE0 relaxation (3 atoms, 900 k-points, 5 steps): 2.4 min on 16 vCPUs (Intel Xeon)"}, {"method": "r²SCAN0", "program": "our DFT code", "values": {"formation energy": -1.135}, "minus_measured": {"formation energy": -0.019}, "volume_above_measured_percent": -0.1, "vCPU_hours": 0.38, "longest_run": "Our DFT code, r²SCAN0 relaxation (3 atoms, 900 k-points, 5 steps): 71 s on 16 vCPUs (AMD EPYC)"}, {"method": "r²SCANh", "program": "our DFT code", "values": {"formation energy": -1.094}, "minus_measured": {"formation energy": 0.022}, "volume_above_measured_percent": 0.6, "vCPU_hours": 0.41, "longest_run": "Our DFT code, r²SCANh relaxation (3 atoms, 900 k-points, 5 steps): 77 s on 16 vCPUs (AMD EPYC)"}], "the RPA": [{"method": "RPA", "program": "VASP 6.6.1", "structure_from": "r²SCAN", "qualified_as": {"formation energy": "from hcp Zr"}, "uncertainty_of_the_calculation": {"formation energy": 0.03, "cohesive energy": 0.1}, "notes": ["The RPA's orbitals, r²SCAN's and not PBEsol's, were chosen here partly because they matched measured energies and volumes slightly better, in tests that may have included this crystal."], "values": {"formation energy": -1.06, "cohesive energy": 6.77}, "minus_measured": {"formation energy": 0.06, "cohesive energy": -0.32}}]}, "without_a_value": [{"methods": ["AM05 in VASP"], "why": "It gave no result. The electrons did not reach self-consistency."}, {"methods": ["OFR2 in VASP"], "why": "Our set-up doesn't run it."}, {"methods": ["AFQMC on cohesion, on r²SCAN in our DFT code"], "why": "Our set-up doesn't run it: As it's set up here, AFQMC walks closed shells at one k-point, so it takes only an insulator without moments, and this crystal isn't one."}, {"methods": ["diffusion Monte Carlo on cohesion, on r²SCAN in our DFT code"], "why": "Our set-up doesn't run it: As it's set up here, diffusion Monte Carlo takes only an insulator without moments, and this crystal isn't one."}]}